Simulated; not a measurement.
{"formula": "BeBr2", "space_group": "Ibam", "property": "cell", "units": {"volume": "Å³ per atom", "a": "Å", "b": "Å", "c": "Å"}, "notes": ["The measured volume is a single paper's, mostly at room temperature, and other papers' can differ from it by 1 or 2%.", "A calculated cell leaves out zero-point and thermal expansion, unless its method names them.", "The starting structure is a measured one from the Crystallography Open Database, with 6 atoms in the primitive cell.", "A method without structure_from relaxed the crystal itself. Its time sums all of its runs on this crystal, with any search of magnetic orders. A method with structure_from starts from that ground state, whose runs its time leaves out, and so does one with relaxed_again_from, which then relaxes the crystal by its own method. Runs on elements and free atoms, which many crystals share, are mostly left out too. Machines differ, so like runs' times can differ severalfold. K-points are counted before symmetry."], "notes_on_several_methods": [{"methods": ["MACE-MPA-0 (a learned potential that was trained on PBE), at its own relaxed structure and not DFT's", "PET-MAD (a learned potential that was trained on r²SCAN), at its own relaxed structure and not DFT's", "PET-OMat (a learned potential that was trained on PBE), at its own relaxed structure and not DFT's", "PET-OMATPES (a learned potential that was trained on r²SCAN), at its own relaxed structure and not DFT's"], "note": "If its parts are held together only weakly, the volume can be far off, since the energy then changes little with the gaps between them and no potential has dispersion."}], "caution": "Some of these results are doubtful; see the notes after them.", "measured": [{"quantity": "volume", "value": 26.77, "conditions": "at an unlisted temperature", "source": "Zhurnal Neorganicheskoi Khimii 45, 1619, 2000; COD 1526850"}, {"quantity": "a", "value": 5.569, "conditions": "at an unlisted temperature", "source": "Zhurnal Neorganicheskoi Khimii 45, 1619, 2000; COD 1526850"}, {"quantity": "b", "value": 10.405, "conditions": "at an unlisted temperature", "source": "Zhurnal Neorganicheskoi Khimii 45, 1619, 2000; COD 1526850"}, {"quantity": "c", "value": 5.543, "conditions": "at an unlisted temperature", "source": "Zhurnal Neorganicheskoi Khimii 45, 1619, 2000; COD 1526850"}], "calculated": {"learned potentials": [{"method": "MACE-MPA-0 (a learned potential that was trained on PBE), at its own relaxed structure and not DFT's", "program": "UPET 0.3.1; MACE 0.3.16; ASE 3.30", "calculation": "a look by learned potentials", "values": {"volume": 32.82}, "minus_measured": {"volume": 6.05}, "vCPU_hours": 0.2, "longest_run": "The learned potentials MACE-MPA-0, PET-MAD, PET-OMat and PET-OMATPES, relaxation in each (27 atoms): 35 s on 4 vCPUs (AMD EPYC)", "time_is_shared_with": ["PET-MAD", "PET-OMATPES", "PET-OMat"]}, {"method": "PET-MAD (a learned potential that was trained on r²SCAN), at its own relaxed structure and not DFT's", "program": "UPET 0.3.1; MACE 0.3.16; ASE 3.30", "calculation": "a look by learned potentials", "values": {"volume": 28.52}, "minus_measured": {"volume": 1.75}, "vCPU_hours": 0.2, "longest_run": "The learned potentials MACE-MPA-0, PET-MAD, PET-OMat and PET-OMATPES, relaxation in each (27 atoms): 35 s on 4 vCPUs (AMD EPYC)", "time_is_shared_with": ["PET-OMATPES", "PET-OMat", "MACE-MPA-0"]}, {"method": "PET-OMat (a learned potential that was trained on PBE), at its own relaxed structure and not DFT's", "program": "UPET 0.3.1; MACE 0.3.16; ASE 3.30", "calculation": "a look by learned potentials", "values": {"volume": 35.7}, "minus_measured": {"volume": 8.93}, "vCPU_hours": 0.2, "longest_run": "The learned potentials MACE-MPA-0, PET-MAD, PET-OMat and PET-OMATPES, relaxation in each (27 atoms): 35 s on 4 vCPUs (AMD EPYC)", "time_is_shared_with": ["PET-MAD", "PET-OMATPES", "MACE-MPA-0"]}, {"method": "PET-OMATPES (a learned potential that was trained on r²SCAN), at its own relaxed structure and not DFT's", "program": "UPET 0.3.1; MACE 0.3.16; ASE 3.30", "calculation": "a look by learned potentials", "values": {"volume": 28.45}, "minus_measured": {"volume": 1.68}, "vCPU_hours": 0.2, "longest_run": "The learned potentials MACE-MPA-0, PET-MAD, PET-OMat and PET-OMATPES, relaxation in each (27 atoms): 35 s on 4 vCPUs (AMD EPYC)", "time_is_shared_with": ["PET-MAD", "PET-OMat", "MACE-MPA-0"]}], "the local density approximation": [{"method": "LDA", "program": "our DFT code", "values": {"volume": 24.36, "a": 5.363, "b": 10.039, "c": 5.429}, "minus_measured": {"volume": -2.41, "a": -0.206, "b": -0.366, "c": -0.114}, "volume_above_measured_percent": -9.0, "vCPU_hours": 0.03, "longest_run": "Our DFT code, LDA single point with band energies (6 atoms, 72 k-points, bands at 91 k-points): 6 s on 4 vCPUs (AMD EPYC)"}], "GGAs": [{"method": "AM05", "program": "VASP 6.6.1", "caution": "Some of these results are doubtful; see the notes after them.", "values": {"volume": 67.7}, "minus_measured": {"volume": 40.93}, "volume_above_measured_percent": 152.9}, {"method": "BLYP", "program": "our DFT code", "caution": "Some of these results are doubtful; see the notes after them.", "values": {"volume": 92.55}, "minus_measured": {"volume": 65.78}, "volume_above_measured_percent": 245.8, "vCPU_hours": 0.076, "longest_run": "Our DFT code, BLYP relaxation (6 atoms, 72 k-points, 29 steps): 36 s on 4 vCPUs (AMD EPYC)"}, {"method": "PBE", "program": "VASP 6.6.1", "caution": "Some of these results are doubtful; see the notes after them.", "values": {"volume": 36.01, "a": 6.5, "b": 11.895, "c": 5.588}, "minus_measured": {"volume": 9.24, "a": 0.931, "b": 1.49, "c": 0.045}, "volume_above_measured_percent": 34.5}, {"method": "PBE", "program": "our DFT code", "caution": "Some of these results are doubtful; see the notes after them.", "values": {"volume": 35.9, "a": 6.511, "b": 11.843, "c": 5.587}, "minus_measured": {"volume": 9.13, "a": 0.942, "b": 1.438, "c": 0.044}, "volume_above_measured_percent": 34.1, "vCPU_hours": 0.033, "longest_run": "Our DFT code, PBE relaxation (6 atoms, 72 k-points, 9 steps): 8 s on 4 vCPUs (AMD EPYC)"}, {"method": "PBEsol", "program": "our DFT code", "values": {"volume": 29.18, "a": 5.88, "b": 10.797, "c": 5.515}, "minus_measured": {"volume": 2.41, "a": 0.311, "b": 0.392, "c": -0.028}, "volume_above_measured_percent": 9.0, "vCPU_hours": 0.029, "longest_run": "Our DFT code, PBEsol relaxation (6 atoms, 72 k-points, 9 steps): 6 s on 4 vCPUs (AMD EPYC)"}, {"method": "PBEsol", "program": "VASP 6.6.1", "values": {"volume": 29.18, "a": 5.865, "b": 10.82, "c": 5.518}, "minus_measured": {"volume": 2.41, "a": 0.296, "b": 0.415, "c": -0.025}, "volume_above_measured_percent": 9.0}, {"method": "revPBE", "program": "our DFT code", "caution": "Some of these results are doubtful; see the notes after them.", "values": {"volume": 50.92, "a": 7.803, "b": 13.875, "c": 5.645}, "minus_measured": {"volume": 24.15, "a": 2.234, "b": 3.47, "c": 0.102}, "volume_above_measured_percent": 90.3, "vCPU_hours": 0.046, "longest_run": "Our DFT code, revPBE relaxation (6 atoms, 72 k-points, 17 steps): 16 s on 4 vCPUs (AMD EPYC)"}, {"method": "RPBE", "program": "our DFT code", "caution": "Some of these results are doubtful; see the notes after them.", "values": {"volume": 42.47, "a": 7.052, "b": 12.778, "c": 5.655}, "minus_measured": {"volume": 15.7, "a": 1.483, "b": 2.373, "c": 0.112}, "volume_above_measured_percent": 58.7, "vCPU_hours": 0.036, "longest_run": "Our DFT code, RPBE relaxation (6 atoms, 72 k-points, 10 steps): 8 s on 4 vCPUs (AMD EPYC)"}], "GGAs with dispersion forces": [{"method": "BEEF-vdW", "program": "VASP 6.6.1", "values": {"volume": 30.3, "a": 5.862, "b": 11.06, "c": 5.609}, "minus_measured": {"volume": 3.53, "a": 0.293, "b": 0.655, "c": 0.066}, "volume_above_measured_percent": 13.2}, {"method": "optB86b-vdW", "program": "VASP 6.6.1", "values": {"volume": 26.24, "a": 5.482, "b": 10.379, "c": 5.534}, "minus_measured": {"volume": -0.53, "a": -0.087, "b": -0.026, "c": -0.009}, "volume_above_measured_percent": -2.0}, {"method": "optB88-vdW", "program": "VASP 6.6.1", "values": {"volume": 26.35, "a": 5.484, "b": 10.37, "c": 5.559}, "minus_measured": {"volume": -0.42, "a": -0.085, "b": -0.035, "c": 0.016}, "volume_above_measured_percent": -1.6}, {"method": "PBE+D3", "program": "our DFT code", "values": {"volume": 26.45, "a": 5.522, "b": 10.447, "c": 5.501}, "minus_measured": {"volume": -0.32, "a": -0.047, "b": 0.042, "c": -0.042}, "volume_above_measured_percent": -1.2, "vCPU_hours": 0.028, "longest_run": "Our DFT code, PBE+D3 relaxation (6 atoms, 72 k-points, 7 steps): 7 s on 4 vCPUs (AMD EPYC)"}, {"method": "rev-vdW-DF2", "program": "VASP 6.6.1", "values": {"volume": 26.34, "a": 5.494, "b": 10.382, "c": 5.541}, "minus_measured": {"volume": -0.43, "a": -0.075, "b": -0.023, "c": -0.002}, "volume_above_measured_percent": -1.6}, {"method": "revPBE+D3", "program": "our DFT code", "values": {"volume": 25.54, "a": 5.406, "b": 10.362, "c": 5.47}, "minus_measured": {"volume": -1.23, "a": -0.163, "b": -0.043, "c": -0.073}, "volume_above_measured_percent": -4.6, "vCPU_hours": 0.038, "longest_run": "Our DFT code, revPBE+D3 relaxation (6 atoms, 72 k-points, 8 steps): 7 s on 4 vCPUs (AMD EPYC)"}, {"method": "rVV10", "program": "VASP 6.6.1", "values": {"volume": 26.27, "a": 5.473, "b": 10.318, "c": 5.583}, "minus_measured": {"volume": -0.5, "a": -0.096, "b": -0.087, "c": 0.04}, "volume_above_measured_percent": -1.8}, {"method": "vdW-DF-cx", "program": "VASP 6.6.1", "values": {"volume": 26.99, "a": 5.562, "b": 10.51, "c": 5.54}, "minus_measured": {"volume": 0.22, "a": -0.007, "b": 0.105, "c": -0.003}, "volume_above_measured_percent": 0.8}, {"method": "vdW-DF2", "program": "VASP 6.6.1", "values": {"volume": 28.43, "a": 5.648, "b": 10.6, "c": 5.699}, "minus_measured": {"volume": 1.66, "a": 0.079, "b": 0.195, "c": 0.156}, "volume_above_measured_percent": 6.2}, {"method": "vdW-DF3-opt2", "program": "VASP 6.6.1", "values": {"volume": 25.72, "a": 5.434, "b": 10.284, "c": 5.523}, "minus_measured": {"volume": -1.05, "a": -0.135, "b": -0.121, "c": -0.02}, "volume_above_measured_percent": -3.9}], "meta-GGAs": [{"method": "LAK", "program": "VASP 6.6.1", "values": {"volume": 26.95, "a": 5.563, "b": 10.411, "c": 5.584}, "minus_measured": {"volume": 0.18, "a": -0.006, "b": 0.006, "c": 0.041}, "volume_above_measured_percent": 0.7}, {"method": "MS2", "program": "VASP 6.6.1", "values": {"volume": 30.42, "a": 5.971, "b": 10.944, "c": 5.586}, "minus_measured": {"volume": 3.65, "a": 0.402, "b": 0.539, "c": 0.043}, "volume_above_measured_percent": 13.6}, {"method": "OFR2", "program": "VASP 6.6.1", "values": {"volume": 26.72, "a": 5.567, "b": 10.424, "c": 5.525}, "minus_measured": {"volume": -0.05, "a": -0.002, "b": 0.019, "c": -0.018}, "volume_above_measured_percent": -0.2}, {"method": "revTPSS", "program": "VASP 6.6.1", "caution": "Some of these results are doubtful; see the notes after them.", "values": {"volume": 43.04, "a": 7.12, "b": 12.978, "c": 5.589}, "minus_measured": {"volume": 16.27, "a": 1.551, "b": 2.573, "c": 0.046}, "volume_above_measured_percent": 60.8}, {"method": "r²SCAN", "program": "our DFT code", "values": {"volume": 28.71, "a": 5.768, "b": 10.746, "c": 5.559}, "minus_measured": {"volume": 1.94, "a": 0.199, "b": 0.341, "c": 0.016}, "volume_above_measured_percent": 7.3, "vCPU_hours": 0.03, "longest_run": "Our DFT code, r²SCAN single point with band energies (6 atoms, 72 k-points, bands at 77 k-points): 7 s on 4 vCPUs (AMD EPYC)"}, {"method": "r²SCAN", "program": "VASP 6.6.1", "values": {"volume": 28.73, "a": 5.767, "b": 10.742, "c": 5.565}, "minus_measured": {"volume": 1.96, "a": 0.198, "b": 0.337, "c": 0.022}, "volume_above_measured_percent": 7.3}, {"method": "r²SCAN", "program": "ABINIT 10.8.3", "values": {"volume": 28.7, "a": 5.764, "b": 10.749, "c": 5.559}, "minus_measured": {"volume": 1.93, "a": 0.195, "b": 0.344, "c": 0.016}, "volume_above_measured_percent": 7.2}, {"method": "r²SCAN+D3", "program": "our DFT code", "values": {"volume": 26.48, "a": 5.524, "b": 10.417, "c": 5.521}, "minus_measured": {"volume": -0.29, "a": -0.045, "b": 0.012, "c": -0.022}, "volume_above_measured_percent": -1.1, "vCPU_hours": 0.032, "longest_run": "Our DFT code, r²SCAN+D3 relaxation (6 atoms, 72 k-points, 8 steps): 8 s on 4 vCPUs (AMD EPYC)"}, {"method": "r²SCAN+D4", "program": "our DFT code", "values": {"volume": 27.02, "a": 5.584, "b": 10.495, "c": 5.532}, "minus_measured": {"volume": 0.25, "a": 0.015, "b": 0.09, "c": -0.011}, "volume_above_measured_percent": 0.9, "vCPU_hours": 0.032, "longest_run": "Our DFT code, r²SCAN+D4 relaxation (6 atoms, 72 k-points, 8 steps): 7 s on 4 vCPUs (AMD EPYC)"}, {"method": "r²SCAN+rVV10", "program": "our DFT code", "values": {"volume": 26.17, "a": 5.492, "b": 10.362, "c": 5.52}, "minus_measured": {"volume": -0.6, "a": -0.077, "b": -0.043, "c": -0.023}, "volume_above_measured_percent": -2.2, "vCPU_hours": 0.046, "longest_run": "Our DFT code, r²SCAN+rVV10 relaxation (6 atoms, 72 k-points, 8 steps): 9 s on 4 vCPUs (AMD EPYC)"}, {"method": "r²SCAN-L", "program": "VASP 6.6.1", "values": {"volume": 28.06, "a": 5.7, "b": 10.627, "c": 5.56}, "minus_measured": {"volume": 1.29, "a": 0.131, "b": 0.222, "c": 0.017}, "volume_above_measured_percent": 4.9}, {"method": "SCAN", "program": "VASP 6.6.1", "values": {"volume": 27.86, "a": 5.692, "b": 10.592, "c": 5.545}, "minus_measured": {"volume": 1.09, "a": 0.123, "b": 0.187, "c": 0.002}, "volume_above_measured_percent": 4.1}], "hybrid functionals": [{"method": "B3LYP", "program": "our DFT code", "caution": "Some of these results are doubtful; see the notes after them.", "values": {"volume": 80.2}, "minus_measured": {"volume": 53.43}, "volume_above_measured_percent": 199.6, "vCPU_hours": 0.3, "longest_run": "Our DFT code, B3LYP relaxation (6 atoms, 16 k-points, 21 steps): 36 s on 16 vCPUs (AMD EPYC)"}, {"method": "HSE06", "program": "our DFT code", "caution": "Some of these results are doubtful; see the notes after them.", "values": {"volume": 35.28, "a": 6.45, "b": 11.803, "c": 5.561}, "minus_measured": {"volume": 8.51, "a": 0.881, "b": 1.398, "c": 0.018}, "volume_above_measured_percent": 31.8, "vCPU_hours": 0.2, "longest_run": "Our DFT code, HSE06 relaxation (6 atoms, 16 k-points, 8 steps): 26 s on 16 vCPUs (Intel Xeon)"}, {"method": "HSE06", "program": "VASP 6.6.1", "caution": "Some of these results are doubtful; see the notes after them.", "values": {"volume": 34.35, "a": 6.449, "b": 11.491, "c": 5.562}, "minus_measured": {"volume": 7.58, "a": 0.88, "b": 1.086, "c": 0.019}, "volume_above_measured_percent": 28.3}, {"method": "HSE06+D3", "program": "our DFT code", "values": {"volume": 25.88, "a": 5.465, "b": 10.371, "c": 5.479}, "minus_measured": {"volume": -0.89, "a": -0.104, "b": -0.034, "c": -0.064}, "volume_above_measured_percent": -3.3, "vCPU_hours": 0.13, "longest_run": "Our DFT code, HSE06+D3 relaxation (6 atoms, 16 k-points, 5 steps): 10 s on 16 vCPUs (AMD EPYC)"}, {"method": "HSEsol", "program": "our DFT code", "values": {"volume": 29.94, "a": 5.927, "b": 10.986, "c": 5.519}, "minus_measured": {"volume": 3.17, "a": 0.358, "b": 0.581, "c": -0.024}, "volume_above_measured_percent": 11.9, "vCPU_hours": 0.27, "longest_run": "Our DFT code, HSEsol relaxation (6 atoms, 16 k-points, 8 steps): 33 s on 16 vCPUs (AMD EPYC)"}, {"method": "PBE0", "program": "our DFT code", "caution": "Some of these results are doubtful; see the notes after them.", "values": {"volume": 35.37, "a": 6.454, "b": 11.825, "c": 5.561}, "minus_measured": {"volume": 8.6, "a": 0.885, "b": 1.42, "c": 0.018}, "volume_above_measured_percent": 32.1, "vCPU_hours": 0.15, "longest_run": "Our DFT code, PBE0 relaxation (6 atoms, 16 k-points, 8 steps): 10 s on 16 vCPUs (AMD EPYC)"}, {"method": "r²SCAN0", "program": "our DFT code", "values": {"volume": 29.06, "a": 5.807, "b": 10.826, "c": 5.548}, "minus_measured": {"volume": 2.29, "a": 0.238, "b": 0.421, "c": 0.005}, "volume_above_measured_percent": 8.6, "vCPU_hours": 0.14, "longest_run": "Our DFT code, r²SCAN0 single point with band energies (6 atoms, 32 k-points, bands at 4 k-points): 14 s on 16 vCPUs (Intel Xeon)"}, {"method": "r²SCANh", "program": "our DFT code", "values": {"volume": 29.03, "a": 5.801, "b": 10.813, "c": 5.554}, "minus_measured": {"volume": 2.26, "a": 0.232, "b": 0.408, "c": 0.011}, "volume_above_measured_percent": 8.5, "vCPU_hours": 0.1, "longest_run": "Our DFT code, r²SCANh relaxation (6 atoms, 16 k-points, 5 steps): 7 s on 16 vCPUs (AMD EPYC)"}]}, "notes_on_the_results": {"notes_on_several_methods": [{"methods": ["AM05", "BLYP", "revPBE", "RPBE", "revTPSS", "B3LYP"], "note": "Its relaxation moved far from the starting structure, so its bonding may differ from the real crystal's."}, {"methods": ["AM05", "BLYP", "PBE", "revPBE", "RPBE", "revTPSS", "B3LYP", "HSE06", "PBE0"], "note": "Its layers, chains or molecules are all but unbound in this functional, so its volume probably depends on where the relaxation stopped."}]}}